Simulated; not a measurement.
{"formula": "CrBr3", "space_group": "R-3", "property": "cell", "units": {"volume": "Å³ per atom", "a": "Å", "c": "Å"}, "notes": ["The measured volume is a single paper's, mostly at room temperature, and other papers' can differ from it by 1 or 2%.", "A calculated cell leaves out zero-point and thermal expansion, unless its method names them.", "The starting structure is a measured one from the Crystallography Open Database, with 8 atoms in the primitive cell.", "It is sometimes given in P3, a subgroup of this structure's R-3.", "The ground states with a U are in r²SCAN+U+rVV10 (U = 1 eV on Cr) and PBE+U (U = 2.8 eV on Cr).", "Each ground state has the lowest of a few collinear magnetic orders, which needn't be the real crystal's.", "A method without structure_from relaxed the crystal itself. Its time sums all of its runs on this crystal, with any search of magnetic orders. A method with structure_from starts from that ground state, whose runs its time leaves out, and so does one with relaxed_again_from, which then relaxes the crystal by its own method. Runs on elements and free atoms, which many crystals share, are mostly left out too. Machines differ, so like runs' times can differ severalfold. K-points are counted before symmetry."], "caution": "Some of these results are doubtful; see the notes after them.", "measured": [{"quantity": "volume", "value": 25.74, "conditions": "at an unlisted temperature", "source": "Kongelige Norske Videnskapers Selskab, Forhandlinger 5, 42, 1932; COD 1010151", "remark": "Cells that old were often given in kX units, and so may be 0.2% too short."}, {"quantity": "a", "value": 6.26, "conditions": "at an unlisted temperature", "source": "Kongelige Norske Videnskapers Selskab, Forhandlinger 5, 42, 1932; COD 1010151"}, {"quantity": "c", "value": 18.2, "conditions": "at an unlisted temperature", "source": "Kongelige Norske Videnskapers Selskab, Forhandlinger 5, 42, 1932; COD 1010151"}], "calculated": {"the local density approximation": [{"method": "LDA", "program": "our DFT code", "values": {"volume": 24.33, "a": 6.181, "c": 17.649}, "minus_measured": {"volume": -1.41, "a": -0.079, "c": -0.551}, "volume_above_measured_percent": -5.5, "magnetic_order": "ferromagnetic", "vCPU_hours": 0.5, "longest_run": "Our DFT code, LDA relaxation (32 atoms, 64 k-points, spin-polarised, 2 steps): 23 s on 16 vCPUs (AMD EPYC)"}], "GGAs": [{"method": "BLYP", "program": "our DFT code", "caution": "Some of these results are doubtful; see the notes after them.", "values": {"volume": 53.47}, "minus_measured": {"volume": 27.73}, "volume_above_measured_percent": 107.8, "magnetic_order": "ferromagnetic, undecided", "vCPU_hours": 0.54, "longest_run": "Our DFT code, BLYP relaxation (8 atoms, 50 k-points, spin-polarised, 27 steps): 59 s on 4 vCPUs (AMD EPYC)"}, {"method": "PBE", "program": "our DFT code", "caution": "Some of these results are doubtful; see the notes after them.", "values": {"volume": 31.94, "a": 6.441, "c": 21.339}, "minus_measured": {"volume": 6.2, "a": 0.181, "c": 3.139}, "volume_above_measured_percent": 24.1, "magnetic_order": "ferromagnetic, undecided", "vCPU_hours": 0.35, "longest_run": "Our DFT code, PBE relaxation (8 atoms, 50 k-points, spin-polarised, 10 steps): 18 s on 4 vCPUs (AMD EPYC)"}, {"method": "PBEsol", "program": "our DFT code", "values": {"volume": 27.07, "a": 6.289, "c": 18.964}, "minus_measured": {"volume": 1.33, "a": 0.029, "c": 0.764}, "volume_above_measured_percent": 5.2, "magnetic_order": "ferromagnetic", "vCPU_hours": 0.23, "longest_run": "Our DFT code, PBEsol relaxation (8 atoms, 50 k-points, spin-polarised, 8 steps): 12 s on 4 vCPUs (AMD EPYC)"}, {"method": "revPBE", "program": "our DFT code", "caution": "Some of these results are doubtful; see the notes after them.", "values": {"volume": 39.72, "a": 6.552, "c": 25.645}, "minus_measured": {"volume": 13.98, "a": 0.292, "c": 7.445}, "volume_above_measured_percent": 54.4, "magnetic_order": "ferromagnetic, undecided", "vCPU_hours": 0.49, "longest_run": "Our DFT code, revPBE relaxation (16 atoms, 98 k-points, spin-polarised, 2 steps): 27 s on 16 vCPUs (AMD EPYC)"}, {"method": "RPBE", "program": "our DFT code", "caution": "Some of these results are doubtful; see the notes after them.", "values": {"volume": 36.43, "a": 6.581, "c": 23.311}, "minus_measured": {"volume": 10.69, "a": 0.321, "c": 5.111}, "volume_above_measured_percent": 41.6, "magnetic_order": "ferromagnetic, undecided", "vCPU_hours": 0.32, "longest_run": "Our DFT code, RPBE relaxation (8 atoms, 50 k-points, spin-polarised, 9 steps): 18 s on 4 vCPUs (AMD EPYC)"}], "GGAs with dispersion forces": [{"method": "BEEF-vdW", "program": "VASP 6.6.1", "values": {"volume": 29.91, "a": 6.506, "c": 19.581}, "minus_measured": {"volume": 4.17, "a": 0.246, "c": 1.381}, "volume_above_measured_percent": 16.2, "magnetic_order": "ferromagnetic, undecided"}, {"method": "optB86b-vdW", "program": "VASP 6.6.1", "values": {"volume": 26.34, "a": 6.324, "c": 18.248}, "minus_measured": {"volume": 0.6, "a": 0.064, "c": 0.048}, "volume_above_measured_percent": 2.3, "magnetic_order": "ferromagnetic, undecided"}, {"method": "optB88-vdW", "program": "VASP 6.6.1", "values": {"volume": 26.73, "a": 6.362, "c": 18.302}, "minus_measured": {"volume": 0.99, "a": 0.102, "c": 0.102}, "volume_above_measured_percent": 3.9, "magnetic_order": "ferromagnetic, undecided"}, {"method": "PBE+D3", "program": "our DFT code", "caution": "Some of these results are doubtful; see the notes after them.", "values": {"volume": 26.11, "a": 6.305, "c": 18.2}, "minus_measured": {"volume": 0.37, "a": 0.045, "c": 0.0}, "volume_above_measured_percent": 1.4, "magnetic_order": "ferromagnetic", "vCPU_hours": 0.28, "longest_run": "Our DFT code, PBE+D3 relaxation (16 atoms, 100 k-points, spin-polarised, 2 steps): 13 s on 16 vCPUs (Intel Xeon)"}, {"method": "rev-vdW-DF2", "program": "VASP 6.6.1", "values": {"volume": 26.4, "a": 6.331, "c": 18.259}, "minus_measured": {"volume": 0.66, "a": 0.071, "c": 0.059}, "volume_above_measured_percent": 2.6, "magnetic_order": "ferromagnetic, undecided"}, {"method": "revPBE+D3", "program": "our DFT code", "caution": "Some of these results are doubtful; see the notes after them.", "values": {"volume": 25.36, "a": 6.269, "c": 17.881}, "minus_measured": {"volume": -0.38, "a": 0.009, "c": -0.319}, "volume_above_measured_percent": -1.5, "magnetic_order": "ferromagnetic", "vCPU_hours": 0.31, "longest_run": "Our DFT code, revPBE+D3 relaxation (8 atoms, 50 k-points, spin-polarised, 7 steps): 13 s on 4 vCPUs (AMD EPYC)"}, {"method": "rVV10", "program": "VASP 6.6.1", "values": {"volume": 26.88, "a": 6.396, "c": 18.209}, "minus_measured": {"volume": 1.14, "a": 0.136, "c": 0.009}, "volume_above_measured_percent": 4.4, "magnetic_order": "ferromagnetic, undecided"}, {"method": "vdW-DF-cx", "program": "VASP 6.6.1", "values": {"volume": 26.21, "a": 6.299, "c": 18.304}, "minus_measured": {"volume": 0.47, "a": 0.039, "c": 0.104}, "volume_above_measured_percent": 1.8, "magnetic_order": "ferromagnetic, undecided"}, {"method": "vdW-DF2", "program": "VASP 6.6.1", "values": {"volume": 29.35, "a": 6.562, "c": 18.89}, "minus_measured": {"volume": 3.61, "a": 0.302, "c": 0.69}, "volume_above_measured_percent": 14.1, "magnetic_order": "ferromagnetic, undecided"}, {"method": "vdW-DF3-opt2", "program": "VASP 6.6.1", "values": {"volume": 25.98, "a": 6.308, "c": 18.094}, "minus_measured": {"volume": 0.24, "a": 0.048, "c": -0.106}, "volume_above_measured_percent": 0.9, "magnetic_order": "ferromagnetic, undecided"}], "meta-GGAs": [{"method": "LAK", "program": "VASP 6.6.1", "values": {"volume": 28.05, "a": 6.452, "c": 18.669}, "minus_measured": {"volume": 2.31, "a": 0.192, "c": 0.469}, "volume_above_measured_percent": 9.0, "magnetic_order": "ferromagnetic, undecided"}, {"method": "MS2", "program": "VASP 6.6.1", "values": {"volume": 28.98, "a": 6.382, "c": 19.718}, "minus_measured": {"volume": 3.24, "a": 0.122, "c": 1.518}, "volume_above_measured_percent": 12.6, "magnetic_order": "ferromagnetic, undecided"}, {"method": "revTPSS", "program": "VASP 6.6.1", "caution": "Some of these results are doubtful; see the notes after them.", "values": {"volume": 34.55, "a": 6.374, "c": 23.561}, "minus_measured": {"volume": 8.81, "a": 0.114, "c": 5.361}, "volume_above_measured_percent": 34.2, "magnetic_order": "ferromagnetic, undecided"}, {"method": "r²SCAN", "program": "our DFT code", "values": {"volume": 28.21, "a": 6.387, "c": 19.162}, "minus_measured": {"volume": 2.47, "a": 0.127, "c": 0.962}, "volume_above_measured_percent": 9.6, "magnetic_order": "ferromagnetic", "vCPU_hours": 0.37, "longest_run": "Our DFT code, r²SCAN single point with band energies (8 atoms, 196 k-points, bands at 66 k-points, spin-polarised): 18 s on 16 vCPUs (AMD EPYC)"}, {"method": "r²SCAN+D3", "program": "our DFT code", "caution": "Some of these results are doubtful; see the notes after them.", "values": {"volume": 26.56, "a": 6.331, "c": 18.368}, "minus_measured": {"volume": 0.82, "a": 0.071, "c": 0.168}, "volume_above_measured_percent": 3.2, "magnetic_order": "ferromagnetic", "vCPU_hours": 0.43, "longest_run": "Our DFT code, r²SCAN+D3 single point with band energies (8 atoms, 200 k-points, bands at 69 k-points, spin-polarised): 27 s on 16 vCPUs (AMD EPYC)"}, {"method": "r²SCAN+D4", "program": "our DFT code", "values": {"volume": 26.92, "a": 6.345, "c": 18.526}, "minus_measured": {"volume": 1.18, "a": 0.085, "c": 0.326}, "volume_above_measured_percent": 4.6, "magnetic_order": "ferromagnetic", "vCPU_hours": 0.3, "longest_run": "Our DFT code, r²SCAN+D4 relaxation (8 atoms, 50 k-points, spin-polarised, 5 steps): 12 s on 4 vCPUs (AMD EPYC)"}, {"method": "r²SCAN+rVV10", "program": "our DFT code", "values": {"volume": 26.46, "a": 6.326, "c": 18.326}, "minus_measured": {"volume": 0.72, "a": 0.066, "c": 0.126}, "volume_above_measured_percent": 2.8, "magnetic_order": "ferromagnetic", "vCPU_hours": 0.33, "longest_run": "Our DFT code, r²SCAN+rVV10 single point (8 atoms, 4×4×4 k-mesh, spin-polarised): 8 s on 4 vCPUs (AMD EPYC)"}, {"method": "r²SCAN-L", "program": "VASP 6.6.1", "values": {"volume": 28.55, "a": 6.396, "c": 19.339}, "minus_measured": {"volume": 2.81, "a": 0.136, "c": 1.139}, "volume_above_measured_percent": 10.9, "magnetic_order": "antiferromagnetic"}, {"method": "SCAN", "program": "VASP 6.6.1", "values": {"volume": 27.73, "a": 6.368, "c": 18.954}, "minus_measured": {"volume": 1.99, "a": 0.108, "c": 0.754}, "volume_above_measured_percent": 7.8, "magnetic_order": "ferromagnetic, undecided"}], "functionals with a Hubbard U": [{"method": "PBE+U", "program": "our DFT code", "caution": "Some of these results are doubtful; see the notes after them.", "values": {"volume": 32.49, "a": 6.496, "c": 21.336}, "minus_measured": {"volume": 6.75, "a": 0.236, "c": 3.136}, "volume_above_measured_percent": 26.2, "magnetic_order": "ferromagnetic, undecided", "vCPU_hours": 0.28, "longest_run": "Our DFT code, PBE+U single point with band energies (8 atoms, 196 k-points, bands at 38 k-points, spin-polarised): 14 s on 4 vCPUs (AMD EPYC)"}, {"method": "r²SCAN+U+rVV10", "program": "our DFT code", "values": {"volume": 26.61, "a": 6.34, "c": 18.343}, "minus_measured": {"volume": 0.87, "a": 0.08, "c": 0.143}, "volume_above_measured_percent": 3.4, "magnetic_order": "ferromagnetic", "vCPU_hours": 0.48, "H100_GPU_hours": 0.0017, "longest_run": "Our DFT code, r²SCAN+U+rVV10 single point (16 atoms, 16 k-points, spin-polarised, light settings): 17 s on 16 vCPUs (Intel Xeon)"}], "hybrid functionals": [{"method": "B3LYP", "program": "our DFT code", "caution": "Some of these results are doubtful; see the notes after them.", "values": {"volume": 47.65}, "minus_measured": {"volume": 21.91}, "volume_above_measured_percent": 85.2, "magnetic_order": "ferromagnetic, undecided", "vCPU_hours": 3.9, "longest_run": "Our DFT code, B3LYP relaxation (16 atoms, 16 k-points, spin-polarised, 19 steps): 5.0 min on 16 vCPUs (Intel Xeon)"}, {"method": "HSE06", "program": "our DFT code", "caution": "Some of these results are doubtful; see the notes after them.", "values": {"volume": 31.24, "a": 6.404, "c": 21.108}, "minus_measured": {"volume": 5.5, "a": 0.144, "c": 2.908}, "volume_above_measured_percent": 21.4, "magnetic_order": "ferromagnetic, undecided", "vCPU_hours": 2.4, "longest_run": "Our DFT code, HSE06 relaxation (16 atoms, 16 k-points, spin-polarised, 8 steps): 2.5 min on 16 vCPUs (Intel Xeon)"}, {"method": "HSE06+D3", "program": "our DFT code", "caution": "Some of these results are doubtful; see the notes after them.", "values": {"volume": 25.47, "a": 6.262, "c": 17.997}, "minus_measured": {"volume": -0.27, "a": 0.002, "c": -0.203}, "volume_above_measured_percent": -1.0, "magnetic_order": "ferromagnetic", "vCPU_hours": 1.6, "longest_run": "Our DFT code, HSE06+D3 single point (16 atoms, 16 k-points, spin-polarised): 68 s on 16 vCPUs (AMD EPYC)"}, {"method": "HSEsol", "program": "our DFT code", "values": {"volume": 27.61, "a": 6.3, "c": 19.277}, "minus_measured": {"volume": 1.87, "a": 0.04, "c": 1.077}, "volume_above_measured_percent": 7.3, "magnetic_order": "ferromagnetic, undecided", "vCPU_hours": 5.0, "longest_run": "Our DFT code, HSEsol relaxation (16 atoms, 16 k-points, spin-polarised, 7 steps): 7.8 min on 16 vCPUs (AMD EPYC)"}, {"method": "PBE0", "program": "our DFT code", "caution": "Some of these results are doubtful; see the notes after them.", "values": {"volume": 31.21, "a": 6.401, "c": 21.11}, "minus_measured": {"volume": 5.47, "a": 0.141, "c": 2.91}, "volume_above_measured_percent": 21.3, "magnetic_order": "ferromagnetic, undecided", "vCPU_hours": 2.1, "longest_run": "Our DFT code, PBE0 single point (16 atoms, 16 k-points, spin-polarised): 99 s on 16 vCPUs (AMD EPYC)"}, {"method": "r²SCAN0", "program": "our DFT code", "values": {"volume": 28.2, "a": 6.371, "c": 19.252}, "minus_measured": {"volume": 2.46, "a": 0.111, "c": 1.052}, "volume_above_measured_percent": 9.6, "magnetic_order": "ferromagnetic, undecided", "vCPU_hours": 2.3, "longest_run": "Our DFT code, r²SCAN0 single point (8 atoms, 32 k-points, spin-polarised): 3.6 min on 16 vCPUs (Intel Xeon)"}, {"method": "r²SCANh", "program": "our DFT code", "values": {"volume": 28.23, "a": 6.381, "c": 19.215}, "minus_measured": {"volume": 2.49, "a": 0.121, "c": 1.015}, "volume_above_measured_percent": 9.7, "magnetic_order": "ferromagnetic, undecided", "vCPU_hours": 1.7, "longest_run": "Our DFT code, r²SCANh single point (16 atoms, 16 k-points, spin-polarised): 85 s on 16 vCPUs (AMD EPYC)"}]}, "without_a_value": [{"methods": ["AM05 in VASP"], "why": "It gave no result. The electrons did not reach self-consistency."}, {"methods": ["OFR2 in VASP"], "why": "It gave no result. The electrons settled in another state when the bands were calculated."}], "notes_on_the_results": {"notes_on_several_methods": [{"methods": ["BLYP", "revPBE", "RPBE", "revTPSS", "B3LYP"], "note": "Its relaxation moved far from the starting structure, so its bonding may differ from the real crystal's."}, {"methods": ["BLYP", "PBE", "revPBE", "RPBE", "revTPSS", "PBE+U", "B3LYP", "HSE06", "PBE0"], "note": "Its layers, chains or molecules are all but unbound in this functional, so its volume probably depends on where the relaxation stopped."}, {"methods": ["PBE+D3", "revPBE+D3", "r²SCAN+D3", "HSE06+D3"], "note": "D3's coefficients change steeply with this crystal's size, which may have given it a false cell, energy, modulus or magnetic order."}]}}